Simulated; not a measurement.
{"formula": "FeCr2O4", "space_group": "Fd-3m", "property": "formation and cohesive energy", "units": {"formation energy": "eV per atom", "cohesive energy": "eV per atom"}, "notes": ["A measured enthalpy of formation is usually for about 298 K, and from the elements in their standard states. It includes zero-point motion and the heat that the compound and its elements take up from 0 K, which a calculated formation energy leaves out.", "The measured volume is a single paper's, mostly at room temperature, and other papers' can differ from it by 1 or 2%.", "The starting structure is a measured one from the Crystallography Open Database, with 14 atoms in the primitive cell.", "The ground states with a U are in r²SCAN+U (U = 2.5 eV on Fe and 1 eV on Cr) and PBE+U (U = 3.5 eV on Fe and 2.8 eV on Cr).", "Each ground state has the lowest of a few collinear magnetic orders, which needn't be the real crystal's.", "A method without structure_from relaxed the crystal itself. Its time sums all of its runs on this crystal, with any search of magnetic orders. A method with structure_from starts from that ground state, whose runs its time leaves out, and so does one with relaxed_again_from, which then relaxes the crystal by its own method. Runs on elements and free atoms, which many crystals share, are mostly left out too. Machines differ, so like runs' times can differ severalfold. K-points are counted before symmetry."], "notes_on_several_methods": [{"methods": ["LDA", "BLYP", "PBE", "PBEsol", "revPBE", "RPBE", "BEEF-vdW", "optB88-vdW", "PBE+D3", "rev-vdW-DF2", "revPBE+D3", "rVV10", "vdW-DF-cx", "vdW-DF2", "vdW-DF3-opt2"], "note": "The ground state's runs didn't search the filling of the open d or f shell, so a state of lower energy, perhaps with a gap, may have been missed."}], "caution": "Some of these results are doubtful; see the notes after them.", "measured": [{"quantity": "enthalpy of formation", "value": -2.13, "conditions": "at 298.15 K, from high-temperature equilibria, taken here to be of the form with space group Fd-3m", "source": "assessed by Ziemniak et al., Report LM-06K145, 2007"}, {"quantity": "cohesive energy", "value": 5.4, "conditions": "as an enthalpy, which we made from the first enthalpy of formation above and the elements' measured enthalpies of atomisation at 298 K", "source": "for the elements, McBride et al., NASA Glenn Coefficients for Calculating Thermodynamic Properties of Individual Species, 2002; Cox et al., CODATA Key Values for Thermodynamics, 1989", "remark": "Vibrations, and the free atoms' spin–orbit coupling, usually put such a value below the cohesive energy that is calculated without them, most of all with light or with heavy elements."}], "calculated": {"learned potentials": [{"method": "PET-OMATPES (a learned potential that was trained on r²SCAN), at its own relaxed structure and not DFT's", "program": "UPET 0.3.1; MACE 0.3.16; ASE 3.30", "values": {"formation energy": -2.176}, "minus_measured": {"formation energy": -0.046}, "vCPU_hours": 0.75, "longest_run": "The learned potentials MACE-MPA-0, PET-MAD, PET-OMat and PET-OMATPES, relaxation in each (28 atoms): 61 s on 4 vCPUs (AMD EPYC)"}], "the local density approximation": [{"method": "LDA", "program": "our DFT code", "notes": ["Its PAW files were made for PBE, and in tests two programs' LDA formation energies typically differed by 0.01 eV per atom, and by 0.02 in oxides."], "values": {"formation energy": -1.838}, "minus_measured": {"formation energy": 0.292}, "volume_above_measured_percent": -8.2, "magnetic_order": "ferrimagnetic, undecided", "vCPU_hours": 3.0, "longest_run": "Our DFT code, LDA relaxation (28 atoms, 150 k-points, spin-polarised, 7 steps): 6.4 min on 16 vCPUs (AMD EPYC)"}], "GGAs": [{"method": "BLYP", "program": "our DFT code", "values": {"formation energy": -1.861}, "minus_measured": {"formation energy": 0.269}, "volume_above_measured_percent": 3.8, "magnetic_order": "ferrimagnetic, undecided", "vCPU_hours": 1.4, "longest_run": "Our DFT code, BLYP single point (28 atoms, 64 k-points, spin-polarised, light settings): 76 s on 4 vCPUs (Intel Xeon)"}, {"method": "PBE", "program": "VASP 6.6.1", "values": {"formation energy": -1.698}, "minus_measured": {"formation energy": 0.432}, "volume_above_measured_percent": 0.1, "magnetic_order": "ferrimagnetic, undecided"}, {"method": "PBE", "program": "our DFT code", "values": {"formation energy": -1.695}, "minus_measured": {"formation energy": 0.435}, "volume_above_measured_percent": 0.1, "magnetic_order": "ferrimagnetic, undecided", "vCPU_hours": 3.3, "longest_run": "Our DFT code, PBE relaxation (28 atoms, 150 k-points, spin-polarised, 7 steps): 6.6 min on 16 vCPUs (AMD EPYC)"}, {"method": "PBEsol", "program": "our DFT code", "values": {"formation energy": -1.7}, "minus_measured": {"formation energy": 0.43}, "volume_above_measured_percent": -4.3, "magnetic_order": "ferrimagnetic", "vCPU_hours": 7.0, "longest_run": "Our DFT code, PBEsol relaxation (28 atoms, 150 k-points, spin-polarised, 7 steps): 21 min on 16 vCPUs (Intel Xeon)", "notes_on_the_results": {"notes": ["Its formation energy is from hcp Fe (space group P6_3/mmc, antiferromagnetic in PBEsol, unlike the real metal; PBEsol puts this form 37 meV per atom lower than bcc Fe), bcc Cr (space group Im-3m) and O₂ molecules."]}}, {"method": "PBEsol", "program": "VASP 6.6.1", "values": {"formation energy": -1.708}, "minus_measured": {"formation energy": 0.422}, "volume_above_measured_percent": -4.2, "magnetic_order": "ferrimagnetic", "notes_on_the_results": {"notes": ["Its formation energy is from hcp Fe (space group P6_3/mmc, antiferromagnetic in PBEsol, unlike the real metal; PBEsol puts this form 36 meV per atom lower than bcc Fe), bcc Cr (space group Im-3m) and O₂ molecules."]}}, {"method": "revPBE", "program": "our DFT code", "values": {"formation energy": -1.589}, "minus_measured": {"formation energy": 0.541}, "volume_above_measured_percent": 2.8, "magnetic_order": "ferrimagnetic, undecided", "vCPU_hours": 2.7, "longest_run": "Our DFT code, revPBE relaxation (28 atoms, 108 k-points, spin-polarised, 7 steps): 5.7 min on 16 vCPUs (AMD EPYC)"}, {"method": "RPBE", "program": "our DFT code", "values": {"formation energy": -1.59}, "minus_measured": {"formation energy": 0.54}, "volume_above_measured_percent": 3.6, "magnetic_order": "ferrimagnetic, undecided", "vCPU_hours": 2.5, "longest_run": "Our DFT code, RPBE relaxation (28 atoms, 108 k-points, spin-polarised, 7 steps): 4.7 min on 16 vCPUs (AMD EPYC)"}], "GGAs with dispersion forces": [{"method": "BEEF-vdW", "program": "VASP 6.6.1", "values": {"formation energy": -1.772}, "minus_measured": {"formation energy": 0.358}, "volume_above_measured_percent": 2.7, "magnetic_order": "ferrimagnetic, undecided"}, {"method": "optB88-vdW", "program": "VASP 6.6.1", "values": {"formation energy": -1.95}, "minus_measured": {"formation energy": 0.18}, "volume_above_measured_percent": -0.7, "magnetic_order": "ferrimagnetic, undecided"}, {"method": "PBE+D3", "program": "our DFT code", "caution": "Some of these results are doubtful; see the notes after them.", "values": {"formation energy": -1.725}, "minus_measured": {"formation energy": 0.405}, "volume_above_measured_percent": -1.9, "magnetic_order": "ferrimagnetic", "vCPU_hours": 3.4, "longest_run": "Our DFT code, PBE+D3 relaxation (28 atoms, 150 k-points, spin-polarised, 7 steps): 8.1 min on 16 vCPUs (Intel Xeon)"}, {"method": "rev-vdW-DF2", "program": "VASP 6.6.1", "values": {"formation energy": -1.83}, "minus_measured": {"formation energy": 0.3}, "volume_above_measured_percent": -1.8, "magnetic_order": "ferrimagnetic, undecided"}, {"method": "revPBE+D3", "program": "our DFT code", "caution": "Some of these results are doubtful; see the notes after them.", "values": {"formation energy": -1.654}, "minus_measured": {"formation energy": 0.476}, "volume_above_measured_percent": -1.5, "magnetic_order": "ferrimagnetic, undecided", "vCPU_hours": 3.4, "longest_run": "Our DFT code, revPBE+D3 relaxation (28 atoms, 150 k-points, spin-polarised, 7 steps): 6.6 min on 16 vCPUs (AMD EPYC)"}, {"method": "rVV10", "program": "VASP 6.6.1", "values": {"formation energy": -1.879}, "minus_measured": {"formation energy": 0.251}, "volume_above_measured_percent": 1.4, "magnetic_order": "ferrimagnetic"}, {"method": "vdW-DF-cx", "program": "VASP 6.6.1", "values": {"formation energy": -1.775}, "minus_measured": {"formation energy": 0.355}, "volume_above_measured_percent": -3.1, "magnetic_order": "ferrimagnetic, undecided"}, {"method": "vdW-DF2", "program": "VASP 6.6.1", "values": {"formation energy": -2.058}, "minus_measured": {"formation energy": 0.072}, "volume_above_measured_percent": 6.2, "magnetic_order": "ferrimagnetic, undecided"}, {"method": "vdW-DF3-opt2", "program": "VASP 6.6.1", "values": {"formation energy": -1.856}, "minus_measured": {"formation energy": 0.274}, "volume_above_measured_percent": -2.3, "magnetic_order": "ferrimagnetic, undecided"}, {"method": "BEEF-vdW, with its ensemble's spread", "program": "VASP 6.6.1", "relaxed_again_from": "r²SCAN+U", "magnetic_order_of_its_ground_state": "ferrimagnetic", "uncertainty_of_the_calculation": {"formation energy": 0.29}, "values": {"formation energy": -1.772}, "minus_measured": {"formation energy": 0.358}, "notes_on_the_results": {"notes": ["Its relaxed structure has space group I4_1/amd."]}}], "meta-GGAs": [{"method": "LAK", "program": "VASP 6.6.1", "values": {"formation energy": -2.253}, "minus_measured": {"formation energy": -0.123}, "volume_above_measured_percent": 2.6, "magnetic_order": "antiferromagnetic, undecided"}, {"method": "MS2", "program": "VASP 6.6.1", "values": {"formation energy": -2.027}, "minus_measured": {"formation energy": 0.103}, "volume_above_measured_percent": -0.9, "magnetic_order": "antiferromagnetic, undecided"}, {"method": "revTPSS", "program": "VASP 6.6.1", "notes": ["In our tests this functional took one or more elements, which it isn't run on, to energies that seem too low by over 0.1 eV per atom. A compound could do the same."], "values": {"formation energy": -1.74}, "minus_measured": {"formation energy": 0.39}, "volume_above_measured_percent": -1.0, "magnetic_order": "antiferromagnetic, undecided"}, {"method": "r²SCAN", "program": "our DFT code", "values": {"formation energy": -2.14, "cohesive energy": 5.43}, "minus_measured": {"formation energy": -0.01, "cohesive energy": 0.03}, "volume_above_measured_percent": -0.9, "magnetic_order": "antiferromagnetic, undecided", "vCPU_hours": 14, "longest_run": "Our DFT code, r²SCAN relaxation (28 atoms, 160 k-points, spin-polarised, 14 steps): 13 min on 16 vCPUs (AMD EPYC)"}, {"method": "r²SCAN", "program": "VASP 6.6.1", "values": {"formation energy": -2.156, "cohesive energy": 5.42}, "minus_measured": {"formation energy": -0.026, "cohesive energy": 0.02}, "volume_above_measured_percent": -0.8, "magnetic_order": "antiferromagnetic, undecided"}, {"method": "r²SCAN+D3", "program": "our DFT code", "caution": "Some of these results are doubtful; see the notes after them.", "values": {"formation energy": -2.165}, "minus_measured": {"formation energy": -0.035}, "volume_above_measured_percent": -1.7, "magnetic_order": "antiferromagnetic, undecided", "vCPU_hours": 7.5, "longest_run": "Our DFT code, r²SCAN+D3 relaxation (28 atoms, 64 k-points, spin-polarised, 7 steps): 6.0 min on 16 vCPUs (Intel Xeon)"}, {"method": "r²SCAN+D4", "program": "our DFT code", "values": {"formation energy": -2.207}, "minus_measured": {"formation energy": -0.077}, "volume_above_measured_percent": -1.8, "magnetic_order": "antiferromagnetic, undecided", "vCPU_hours": 5.8, "longest_run": "Our DFT code, r²SCAN+D4 relaxation (28 atoms, 150 k-points, spin-polarised, 9 steps): 4.8 min on 16 vCPUs (AMD EPYC)"}, {"method": "r²SCAN+rVV10", "program": "our DFT code", "values": {"formation energy": -2.182, "cohesive energy": 5.58}, "minus_measured": {"formation energy": -0.052, "cohesive energy": 0.18}, "volume_above_measured_percent": -1.7, "magnetic_order": "antiferromagnetic, undecided", "vCPU_hours": 7.2, "longest_run": "Our DFT code, r²SCAN+rVV10 relaxation (28 atoms, 150 k-points, spin-polarised, 9 steps): 8.8 min on 16 vCPUs (Intel Xeon)"}], "functionals with a Hubbard U": [{"method": "PBE+U", "program": "our DFT code", "is_fitted_to_such_measurements": true, "notes": ["The reference energies of O₂, F₂, Cl₂ and each metal with a U, and most values of U, were fitted to measured formation enthalpies, which may have included this crystal's."], "values": {"formation energy": -2.174}, "minus_measured": {"formation energy": -0.044}, "volume_above_measured_percent": 4.0, "magnetic_order": "ferrimagnetic", "vCPU_hours": 2.0, "longest_run": "Our DFT code, PBE+U relaxation (14 atoms, 75 k-points, spin-polarised, 9 steps): 2.7 min on 4 vCPUs (Intel Xeon)", "notes_on_the_results": {"notes": ["Its relaxed structure has space group I4_1/amd."]}}, {"method": "r²SCAN+U", "program": "our DFT code", "is_fitted_to_such_measurements": true, "notes": ["The reference energies of O₂, F₂, Cl₂ and each metal with a U, and most values of U, were fitted to measured formation enthalpies, which may have included this crystal's."], "values": {"formation energy": -2.166}, "minus_measured": {"formation energy": -0.036}, "volume_above_measured_percent": 0.8, "magnetic_order": "ferrimagnetic", "vCPU_hours": 2.4, "longest_run": "Our DFT code, r²SCAN+U relaxation (14 atoms, 75 k-points, spin-polarised, 7 steps): 3.0 min on 4 vCPUs (Intel Xeon)", "notes_on_the_results": {"notes": ["Its relaxed structure has space group I4_1/amd."]}}], "hybrid functionals": [{"method": "B3LYP", "program": "our DFT code", "values": {"formation energy": -2.304}, "minus_measured": {"formation energy": -0.174}, "volume_above_measured_percent": 2.3, "magnetic_order": "antiferromagnetic, undecided", "vCPU_hours": 59, "longest_run": "Our DFT code, B3LYP relaxation (28 atoms, 32 k-points, spin-polarised, 10 steps): 63 min on 16 vCPUs (AMD EPYC)"}, {"method": "HSE06", "program": "our DFT code", "values": {"formation energy": -2.192}, "minus_measured": {"formation energy": -0.062}, "volume_above_measured_percent": -0.3, "magnetic_order": "antiferromagnetic, undecided", "vCPU_hours": 71, "longest_run": "Our DFT code, HSE06 relaxation (28 atoms, 32 k-points, spin-polarised, 8 steps): 2.3 h on 16 vCPUs (AMD EPYC)"}, {"method": "HSE06+D3", "program": "our DFT code", "caution": "Some of these results are doubtful; see the notes after them.", "values": {"formation energy": -2.234}, "minus_measured": {"formation energy": -0.104}, "volume_above_measured_percent": -2.3, "magnetic_order": "antiferromagnetic, undecided", "vCPU_hours": 23, "longest_run": "Our DFT code, HSE06+D3 relaxation (28 atoms, 32 k-points, spin-polarised, 4 steps): 32 min on 16 vCPUs (Intel Xeon)"}, {"method": "HSEsol", "program": "our DFT code", "values": {"formation energy": -2.242}, "minus_measured": {"formation energy": -0.112}, "volume_above_measured_percent": -3.0, "magnetic_order": "antiferromagnetic, undecided", "vCPU_hours": 86, "longest_run": "Our DFT code, HSEsol relaxation (28 atoms, 32 k-points, spin-polarised, 8 steps): 3.2 h on 16 vCPUs (Intel Xeon)"}, {"method": "PBE0", "program": "our DFT code", "values": {"formation energy": -2.203}, "minus_measured": {"formation energy": -0.073}, "volume_above_measured_percent": -0.3, "magnetic_order": "antiferromagnetic, undecided", "vCPU_hours": 112, "longest_run": "Our DFT code, PBE0 relaxation (28 atoms, 32 k-points, spin-polarised, 8 steps): 3.8 h on 16 vCPUs (Intel Xeon)"}, {"method": "r²SCAN0", "program": "our DFT code", "values": {"formation energy": -2.446}, "minus_measured": {"formation energy": -0.316}, "volume_above_measured_percent": -1.0, "magnetic_order": "antiferromagnetic, undecided", "vCPU_hours": 71, "longest_run": "Our DFT code, r²SCAN0 relaxation (28 atoms, 32 k-points, spin-polarised, 7 steps): 2.2 h on 16 vCPUs (AMD EPYC)"}, {"method": "r²SCANh", "program": "our DFT code", "values": {"formation energy": -2.275}, "minus_measured": {"formation energy": -0.145}, "volume_above_measured_percent": -0.8, "magnetic_order": "antiferromagnetic, undecided", "vCPU_hours": 69, "longest_run": "Our DFT code, r²SCANh relaxation (28 atoms, 32 k-points, spin-polarised, 8 steps): 1.9 h on 16 vCPUs (Intel Xeon)"}]}, "without_a_value": [{"methods": ["AM05 in VASP"], "why": "It ran, and gave no value of this that we count. Its report says: Elemental O couldn't be calculated in AM05, so there is no formation energy."}, {"methods": ["optB86b-vdW in VASP"], "why": "It ran, and gave no value of this that we count. Its report says: Elemental Fe couldn't be calculated in optB86b-vdW, so there is no formation energy."}, {"methods": ["r²SCAN in ABINIT"], "why": "It gave no result. It was stopped before it finished."}, {"methods": ["SCAN in VASP"], "why": "Our set-up doesn't run it."}, {"methods": ["r²SCAN-L in VASP"], "why": "Our set-up doesn't run it."}, {"methods": ["OFR2 in VASP"], "why": "Our set-up doesn't run it."}, {"methods": ["AFQMC on cohesion"], "why": "Our set-up doesn't run it: As it's set up here, AFQMC walks closed shells at one k-point, so it takes only an insulator without moments, and this crystal isn't one."}, {"methods": ["diffusion Monte Carlo on cohesion"], "why": "Our set-up doesn't run it: As it's set up here, diffusion Monte Carlo takes only an insulator without moments, and this crystal isn't one."}, {"methods": ["the RPA on formation and cohesion"], "why": "It gave no result. Started afresh, as the RPA's runs are, r²SCAN didn't reach the state that it was relaxed in. It changed one Cr atom's moment from −2.5 to −2.7 μB and the gap from 2.0 to 0.0 eV."}], "notes_on_the_results": {"notes_on_several_methods": [{"methods": ["PBE+D3", "revPBE+D3", "r²SCAN+D3", "HSE06+D3"], "note": "D3's coefficients change steeply with this crystal's size, which may have given it a false cell, energy, modulus or magnetic order."}]}}